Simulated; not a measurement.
{"formula": "Pr2Te4O11", "space_group": "C2/c", "property": "cell", "units": {"volume": "Å³ per atom", "a": "Å", "b": "Å", "c": "Å", "β": "degrees"}, "notes": ["The measured volume is a single paper's, mostly at room temperature, and other papers' can differ from it by 1 or 2%.", "A calculated cell leaves out zero-point and thermal expansion, unless its method names them.", "The starting structure is a measured one from the Crystallography Open Database, with 34 atoms in the primitive cell.", "Our PAW files hold the 4f electrons of Pr in the core, as those of a trivalent ion, so its 4f moments and levels are left out unless a method treats that shell by name.", "The measured cell has been carried to the calculated one's setting, which needn't be its paper's.", "A method without structure_from relaxed the crystal itself. Its time sums all of its runs on this crystal, with any search of magnetic orders. A method with structure_from starts from that ground state, whose runs its time leaves out, and so does one with relaxed_again_from, which then relaxes the crystal by its own method. Runs on elements and free atoms, which many crystals share, are mostly left out too. Machines differ, so like runs' times can differ severalfold. K-points are counted before symmetry."], "measured": [{"quantity": "volume", "value": 15.3, "conditions": "at an unlisted temperature", "source": "Ijjaali et al., Journal of Alloys and Compounds 354, 115, 2003; COD 1531569"}, {"quantity": "a", "value": 12.688, "conditions": "at an unlisted temperature", "source": "Ijjaali et al., Journal of Alloys and Compounds 354, 115, 2003; COD 1531569"}, {"quantity": "b", "value": 5.236, "conditions": "at an unlisted temperature", "source": "Ijjaali et al., Journal of Alloys and Compounds 354, 115, 2003; COD 1531569"}, {"quantity": "c", "value": 16.292, "conditions": "at an unlisted temperature", "source": "Ijjaali et al., Journal of Alloys and Compounds 354, 115, 2003; COD 1531569"}, {"quantity": "β", "value": 106.05, "conditions": "at an unlisted temperature", "source": "Ijjaali et al., Journal of Alloys and Compounds 354, 115, 2003; COD 1531569"}], "calculated": {"the local density approximation": [{"method": "LDA", "program": "our DFT code", "values": {"volume": 14.62, "a": 12.483, "b": 5.169, "c": 16.075, "β": 106.61}, "minus_measured": {"volume": -0.68, "a": -0.205, "b": -0.067, "c": -0.217, "β": 0.56}, "volume_above_measured_percent": -4.4, "vCPU_hours": 0.63, "longest_run": "Our DFT code, LDA relaxation (34 atoms, 25 k-points, 10 steps): 53 s on 16 vCPUs (AMD EPYC)"}], "GGAs": [{"method": "AM05", "program": "VASP 6.6.1", "values": {"volume": 15.68, "a": 12.661, "b": 5.268, "c": 16.528, "β": 104.67}, "minus_measured": {"volume": 0.38, "a": -0.027, "b": 0.032, "c": 0.236, "β": -1.38}, "volume_above_measured_percent": 2.5}, {"method": "BLYP", "program": "our DFT code", "values": {"volume": 17.53, "a": 13.102, "b": 5.42, "c": 17.25, "β": 103.24}, "minus_measured": {"volume": 2.23, "a": 0.414, "b": 0.184, "c": 0.958, "β": -2.81}, "volume_above_measured_percent": 14.6, "vCPU_hours": 0.97, "longest_run": "Our DFT code, BLYP relaxation (34 atoms, 25 k-points, 13 steps): 2.1 min on 16 vCPUs (Intel Xeon)"}, {"method": "PBE", "program": "VASP 6.6.1", "values": {"volume": 16.36, "a": 12.847, "b": 5.333, "c": 16.762, "β": 104.31}, "minus_measured": {"volume": 1.06, "a": 0.159, "b": 0.097, "c": 0.47, "β": -1.74}, "volume_above_measured_percent": 7.0}, {"method": "PBE", "program": "our DFT code", "values": {"volume": 16.44, "a": 12.869, "b": 5.342, "c": 16.783, "β": 104.36}, "minus_measured": {"volume": 1.14, "a": 0.181, "b": 0.106, "c": 0.491, "β": -1.69}, "volume_above_measured_percent": 7.5, "vCPU_hours": 0.79, "longest_run": "Our DFT code, PBE relaxation (34 atoms, 25 k-points, 10 steps): 75 s on 16 vCPUs (Intel Xeon)"}, {"method": "PBEsol", "program": "our DFT code", "values": {"volume": 15.28, "a": 12.624, "b": 5.242, "c": 16.319, "β": 105.79}, "minus_measured": {"volume": -0.02, "a": -0.064, "b": 0.006, "c": 0.027, "β": -0.26}, "volume_above_measured_percent": -0.1, "vCPU_hours": 0.7, "longest_run": "Our DFT code, PBEsol single point with band energies (34 atoms, 25 k-points, bands at 30 k-points): 33 s on 16 vCPUs (AMD EPYC)"}, {"method": "PBEsol", "program": "VASP 6.6.1", "values": {"volume": 15.24, "a": 12.608, "b": 5.233, "c": 16.319, "β": 105.72}, "minus_measured": {"volume": -0.06, "a": -0.08, "b": -0.003, "c": 0.027, "β": -0.33}, "volume_above_measured_percent": -0.4}, {"method": "revPBE", "program": "our DFT code", "values": {"volume": 17.49, "a": 13.03, "b": 5.384, "c": 17.337, "β": 102.15}, "minus_measured": {"volume": 2.19, "a": 0.342, "b": 0.148, "c": 1.045, "β": -3.9}, "volume_above_measured_percent": 14.3, "vCPU_hours": 1.0, "longest_run": "Our DFT code, revPBE relaxation (34 atoms, 25 k-points, 15 steps): 2.0 min on 16 vCPUs (Intel Xeon)"}, {"method": "RPBE", "program": "our DFT code", "values": {"volume": 18.51, "a": 13.113, "b": 5.334, "c": 18.179, "β": 98.11}, "minus_measured": {"volume": 3.21, "a": 0.425, "b": 0.098, "c": 1.887, "β": -7.94}, "volume_above_measured_percent": 21.0, "vCPU_hours": 1.2, "longest_run": "Our DFT code, RPBE relaxation (34 atoms, 25 k-points, 27 steps): 3.0 min on 16 vCPUs (AMD EPYC)"}], "GGAs with dispersion forces": [{"method": "BEEF-vdW", "program": "VASP 6.6.1", "values": {"volume": 16.55, "a": 12.952, "b": 5.348, "c": 16.803, "β": 104.74}, "minus_measured": {"volume": 1.25, "a": 0.264, "b": 0.112, "c": 0.511, "β": -1.31}, "volume_above_measured_percent": 8.2}, {"method": "optB86b-vdW", "program": "VASP 6.6.1", "values": {"volume": 15.41, "a": 12.729, "b": 5.246, "c": 16.358, "β": 106.36}, "minus_measured": {"volume": 0.11, "a": 0.041, "b": 0.01, "c": 0.066, "β": 0.31}, "volume_above_measured_percent": 0.8}, {"method": "optB88-vdW", "program": "VASP 6.6.1", "values": {"volume": 15.67, "a": 12.793, "b": 5.277, "c": 16.443, "β": 106.28}, "minus_measured": {"volume": 0.37, "a": 0.105, "b": 0.041, "c": 0.151, "β": 0.23}, "volume_above_measured_percent": 2.4}, {"method": "PBE+D3", "program": "our DFT code", "values": {"volume": 15.54, "a": 12.742, "b": 5.271, "c": 16.367, "β": 106.05}, "minus_measured": {"volume": 0.24, "a": 0.054, "b": 0.035, "c": 0.075, "β": 0.0}, "volume_above_measured_percent": 1.6, "vCPU_hours": 0.69, "longest_run": "Our DFT code, PBE+D3 relaxation (34 atoms, 25 k-points, 9 steps): 44 s on 16 vCPUs (AMD EPYC)"}, {"method": "rev-vdW-DF2", "program": "VASP 6.6.1", "values": {"volume": 15.48, "a": 12.737, "b": 5.257, "c": 16.381, "β": 106.29}, "minus_measured": {"volume": 0.18, "a": 0.049, "b": 0.021, "c": 0.089, "β": 0.24}, "volume_above_measured_percent": 1.2}, {"method": "revPBE+D3", "program": "our DFT code", "values": {"volume": 15.44, "a": 12.762, "b": 5.26, "c": 16.302, "β": 106.4}, "minus_measured": {"volume": 0.14, "a": 0.074, "b": 0.024, "c": 0.01, "β": 0.35}, "volume_above_measured_percent": 0.9, "vCPU_hours": 0.81, "longest_run": "Our DFT code, revPBE+D3 relaxation (34 atoms, 25 k-points, 11 steps): 78 s on 16 vCPUs (AMD EPYC)"}, {"method": "rVV10", "program": "VASP 6.6.1", "values": {"volume": 15.93, "a": 12.881, "b": 5.314, "c": 16.511, "β": 106.51}, "minus_measured": {"volume": 0.63, "a": 0.193, "b": 0.078, "c": 0.219, "β": 0.46}, "volume_above_measured_percent": 4.2}, {"method": "vdW-DF-cx", "program": "VASP 6.6.1", "values": {"volume": 15.18, "a": 12.668, "b": 5.217, "c": 16.285, "β": 106.45}, "minus_measured": {"volume": -0.12, "a": -0.02, "b": -0.019, "c": -0.007, "β": 0.4}, "volume_above_measured_percent": -0.8}, {"method": "vdW-DF2", "program": "VASP 6.6.1", "values": {"volume": 16.98, "a": 13.133, "b": 5.41, "c": 16.893, "β": 105.87}, "minus_measured": {"volume": 1.68, "a": 0.445, "b": 0.174, "c": 0.601, "β": -0.18}, "volume_above_measured_percent": 11.0}, {"method": "vdW-DF3-opt2", "program": "VASP 6.6.1", "values": {"volume": 15.35, "a": 12.71, "b": 5.242, "c": 16.338, "β": 106.43}, "minus_measured": {"volume": 0.05, "a": 0.022, "b": 0.006, "c": 0.046, "β": 0.38}, "volume_above_measured_percent": 0.4}], "meta-GGAs": [{"method": "LAK", "program": "VASP 6.6.1", "values": {"volume": 16.23, "a": 12.913, "b": 5.331, "c": 16.632, "β": 105.4}, "minus_measured": {"volume": 0.93, "a": 0.225, "b": 0.095, "c": 0.34, "β": -0.65}, "volume_above_measured_percent": 6.1}, {"method": "MS2", "program": "VASP 6.6.1", "values": {"volume": 15.52, "a": 12.664, "b": 5.26, "c": 16.407, "β": 105.11}, "minus_measured": {"volume": 0.22, "a": -0.024, "b": 0.024, "c": 0.115, "β": -0.94}, "volume_above_measured_percent": 1.4}, {"method": "revTPSS", "program": "VASP 6.6.1", "values": {"volume": 15.51, "a": 12.692, "b": 5.252, "c": 16.442, "β": 105.75}, "minus_measured": {"volume": 0.21, "a": 0.004, "b": 0.016, "c": 0.15, "β": -0.3}, "volume_above_measured_percent": 1.4}, {"method": "r²SCAN", "program": "our DFT code", "values": {"volume": 15.74, "a": 12.756, "b": 5.283, "c": 16.475, "β": 105.44}, "minus_measured": {"volume": 0.44, "a": 0.068, "b": 0.047, "c": 0.183, "β": -0.61}, "volume_above_measured_percent": 2.9}, {"method": "r²SCAN", "program": "VASP 6.6.1", "values": {"volume": 15.68, "a": 12.738, "b": 5.273, "c": 16.467, "β": 105.35}, "minus_measured": {"volume": 0.38, "a": 0.05, "b": 0.037, "c": 0.175, "β": -0.7}, "volume_above_measured_percent": 2.5}, {"method": "r²SCAN+D3", "program": "our DFT code", "values": {"volume": 15.4, "a": 12.702, "b": 5.249, "c": 16.334, "β": 105.98}, "minus_measured": {"volume": 0.1, "a": 0.014, "b": 0.013, "c": 0.042, "β": -0.07}, "volume_above_measured_percent": 0.7, "vCPU_hours": 0.64, "longest_run": "Our DFT code, r²SCAN+D3 single point with band energies (34 atoms, 25 k-points, bands at 48 k-points): 38 s on 16 vCPUs (Intel Xeon)"}, {"method": "r²SCAN+D4", "program": "our DFT code", "values": {"volume": 15.45, "a": 12.71, "b": 5.254, "c": 16.355, "β": 105.89}, "minus_measured": {"volume": 0.15, "a": 0.022, "b": 0.018, "c": 0.063, "β": -0.16}, "volume_above_measured_percent": 1.0, "vCPU_hours": 0.59, "longest_run": "Our DFT code, r²SCAN+D4 relaxation (34 atoms, 25 k-points, 10 steps): 38 s on 16 vCPUs (Intel Xeon)"}, {"method": "r²SCAN+rVV10", "program": "our DFT code", "values": {"volume": 15.32, "a": 12.696, "b": 5.241, "c": 16.305, "β": 106.22}, "minus_measured": {"volume": 0.02, "a": 0.008, "b": 0.005, "c": 0.013, "β": 0.17}, "volume_above_measured_percent": 0.2}, {"method": "SCAN", "program": "VASP 6.6.1", "values": {"volume": 15.52, "a": 12.716, "b": 5.253, "c": 16.405, "β": 105.61}, "minus_measured": {"volume": 0.22, "a": 0.028, "b": 0.017, "c": 0.113, "β": -0.44}, "volume_above_measured_percent": 1.5}], "hybrid functionals": [{"method": "B3LYP", "program": "our DFT code", "values": {"volume": 16.78, "a": 12.939, "b": 5.361, "c": 16.934, "β": 103.78}, "minus_measured": {"volume": 1.48, "a": 0.251, "b": 0.125, "c": 0.642, "β": -2.27}, "volume_above_measured_percent": 9.7, "vCPU_hours": 6.3, "longest_run": "Our DFT code, B3LYP relaxation (34 atoms, 9 k-points, 8 steps): 19 min on 16 vCPUs (AMD EPYC)"}, {"method": "HSE06", "program": "our DFT code", "values": {"volume": 15.95, "a": 12.737, "b": 5.295, "c": 16.597, "β": 104.31}, "minus_measured": {"volume": 0.65, "a": 0.049, "b": 0.059, "c": 0.305, "β": -1.74}, "volume_above_measured_percent": 4.3, "vCPU_hours": 5.7, "longest_run": "Our DFT code, HSE06 relaxation (34 atoms, 9 k-points, 7 steps): 11 min on 16 vCPUs (AMD EPYC)"}, {"method": "HSE06+D3", "program": "our DFT code", "values": {"volume": 14.98, "a": 12.588, "b": 5.211, "c": 16.165, "β": 106.07}, "minus_measured": {"volume": -0.32, "a": -0.1, "b": -0.025, "c": -0.127, "β": 0.02}, "volume_above_measured_percent": -2.0, "vCPU_hours": 3.5, "longest_run": "Our DFT code, HSE06+D3 relaxation (34 atoms, 9 k-points, 7 steps): 8.3 min on 16 vCPUs (AMD EPYC)"}, {"method": "HSEsol", "program": "our DFT code", "values": {"volume": 15.17, "a": 12.569, "b": 5.231, "c": 16.273, "β": 105.41}, "minus_measured": {"volume": -0.13, "a": -0.119, "b": -0.005, "c": -0.019, "β": -0.64}, "volume_above_measured_percent": -0.8, "vCPU_hours": 4.6, "longest_run": "Our DFT code, HSEsol relaxation (34 atoms, 9 k-points, 8 steps): 9.0 min on 16 vCPUs (AMD EPYC)"}, {"method": "PBE0", "program": "our DFT code", "values": {"volume": 15.9, "a": 12.736, "b": 5.294, "c": 16.562, "β": 104.53}, "minus_measured": {"volume": 0.6, "a": 0.048, "b": 0.058, "c": 0.27, "β": -1.52}, "volume_above_measured_percent": 3.9, "vCPU_hours": 4.8, "longest_run": "Our DFT code, PBE0 relaxation (34 atoms, 9 k-points, 6 steps): 13 min on 16 vCPUs (Intel Xeon)"}, {"method": "r²SCAN0", "program": "our DFT code", "values": {"volume": 15.52, "a": 12.681, "b": 5.263, "c": 16.393, "β": 105.23}, "minus_measured": {"volume": 0.22, "a": -0.007, "b": 0.027, "c": 0.101, "β": -0.82}, "volume_above_measured_percent": 1.5, "vCPU_hours": 6.8, "longest_run": "Our DFT code, r²SCAN0 relaxation (34 atoms, 9 k-points, 8 steps): 20 min on 16 vCPUs (Intel Xeon)"}, {"method": "r²SCANh", "program": "our DFT code", "values": {"volume": 15.65, "a": 12.724, "b": 5.274, "c": 16.444, "β": 105.33}, "minus_measured": {"volume": 0.35, "a": 0.036, "b": 0.038, "c": 0.152, "β": -0.72}, "volume_above_measured_percent": 2.3, "vCPU_hours": 4.9, "longest_run": "Our DFT code, r²SCANh relaxation (34 atoms, 9 k-points, 8 steps): 11 min on 16 vCPUs (AMD EPYC)"}]}, "without_a_value": [{"methods": ["HSE06 in VASP"], "why": "Our set-up doesn't run it."}, {"methods": ["r²SCAN in ABINIT"]}, {"methods": ["r²SCAN-L in VASP"], "why": "Our set-up doesn't run it."}, {"methods": ["OFR2 in VASP"], "why": "Our set-up doesn't run it."}]}